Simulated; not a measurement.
{"formula": "SrSe", "space_group": "Fm-3m", "property": "stiffness", "units": {"bulk modulus": "GPa"}, "notes": ["Crystals usually soften as they warm, so a modulus that is measured at room temperature tends to lie below the true one at 0 K.", "The starting structure is a measured one from the Crystallography Open Database, with 2 atoms in the primitive cell.", "A method without structure_from relaxed the crystal itself. Its time sums all of its runs on this crystal, with any search of magnetic orders. A method with structure_from starts from that ground state, whose runs its time leaves out, and so does one with relaxed_again_from, which then relaxes the crystal by its own method. Runs on elements and free atoms, which many crystals share, are mostly left out too. Machines differ, so like runs' times can differ severalfold. K-points are counted before symmetry."], "measured": [{"quantity": "bulk modulus", "value": 45, "source": "quoted by Varshney et al., Journal of Theoretical and Applied Physics, 2016"}], "calculated": {"learned potentials": [{"method": "PET-MAD, Reuss's bound at 300 K, on a structure that the potential relaxed and DFT didn't", "program": "the learned potential PET-MAD", "relaxed_again_from": "r²SCAN+rVV10", "calculation": "quasi-harmonic phonons in a learned potential", "values": {"bulk modulus": 42.8}, "details": {"bulk modulus": "and 44.7 at 0 K without vibrations"}, "minus_measured": {"bulk modulus": -2.2}, "vCPU_hours": 0.042, "longest_run": "The learned potential PET-MAD, relaxation, and quasi-harmonic phonons in supercells (2-atom unit cell): 27 s on 4 vCPUs (AMD EPYC)"}, {"method": "PET-OMAD, Reuss's bound at 300 K, on a structure that the potential relaxed and DFT didn't", "program": "the learned potential PET-OMAD", "relaxed_again_from": "r²SCAN+rVV10", "calculation": "quasi-harmonic phonons in a learned potential", "values": {"bulk modulus": 41.3}, "details": {"bulk modulus": "and 44.1 at 0 K without vibrations"}, "minus_measured": {"bulk modulus": -3.7}, "vCPU_hours": 0.038, "longest_run": "The learned potential PET-OMAD, relaxation, and quasi-harmonic phonons in supercells (2-atom unit cell): 25 s on 4 vCPUs (AMD EPYC)"}, {"method": "PET-OMat, Reuss's bound at 300 K, on a structure that the potential relaxed and DFT didn't", "program": "the learned potential PET-OMat", "relaxed_again_from": "r²SCAN+rVV10", "calculation": "quasi-harmonic phonons in a learned potential", "values": {"bulk modulus": 38.7}, "details": {"bulk modulus": "and 40.6 at 0 K without vibrations"}, "minus_measured": {"bulk modulus": -6.3}, "vCPU_hours": 0.038, "longest_run": "The learned potential PET-OMat, relaxation, and quasi-harmonic phonons in supercells (2-atom unit cell): 25 s on 4 vCPUs (AMD EPYC)"}], "the local density approximation": [{"method": "LDA", "program": "our DFT code", "structure_from": "LDA", "calculation": "small strains", "values": {"bulk modulus": 50.0}, "minus_measured": {"bulk modulus": 5.0}, "vCPU_hours": 0.0033, "longest_run": "Our DFT code, LDA relaxation in a fixed cell for the elastic constants (2 atoms, 7×7×7 k-mesh, 1 step): 2 s on 4 vCPUs (Intel Xeon)"}], "GGAs": [{"method": "AM05", "program": "VASP 6.6.1", "structure_from": "AM05", "calculation": "small strains", "values": {"bulk modulus": 42.9}, "minus_measured": {"bulk modulus": -2.1}}, {"method": "BLYP", "program": "our DFT code", "structure_from": "BLYP", "calculation": "small strains", "values": {"bulk modulus": 37.8}, "minus_measured": {"bulk modulus": -7.2}, "vCPU_hours": 0.011, "longest_run": "Our DFT code, BLYP relaxation in a fixed cell for the elastic constants (2 atoms, 7×7×7 k-mesh, 1 step): 8 s on 4 vCPUs (Intel Xeon)"}, {"method": "PBE", "program": "our DFT code", "structure_from": "PBE", "calculation": "small strains", "values": {"bulk modulus": 41.2}, "minus_measured": {"bulk modulus": -3.8}, "vCPU_hours": 0.0044, "longest_run": "Our DFT code, PBE relaxation in a fixed cell for the elastic constants (2 atoms, 7×7×7 k-mesh, 1 step): 2 s on 4 vCPUs (Intel Xeon)"}, {"method": "PBEsol", "program": "our DFT code", "structure_from": "PBEsol", "calculation": "small strains", "values": {"bulk modulus": 45.3}, "minus_measured": {"bulk modulus": 0.3}, "vCPU_hours": 0.0033, "longest_run": "Our DFT code, PBEsol relaxation in a fixed cell for the elastic constants (2 atoms, 7×7×7 k-mesh, 1 step): 2 s on 4 vCPUs (Intel Xeon)"}, {"method": "PBEsol, Reuss's bound at 300 K, on the crystal relaxed again in that", "program": "Our DFT code; the learned potential PET-OMAD; the learned potential PET-MAD; the learned potential PET-OMat", "relaxed_again_from": "r²SCAN+rVV10", "calculation": "quasi-harmonic phonons", "notes": ["Learned potentials only chose its wavevectors and screened its stability."], "values": {"bulk modulus": 43.2}, "details": {"bulk modulus": "and 45.5 at 0 K without vibrations"}, "minus_measured": {"bulk modulus": -1.8}, "vCPU_hours": 0.35, "longest_run": "Our DFT code, PBEsol single point (8 atoms, 112 k-points, 528 eV cutoff): 45 s on 4 vCPUs (Intel Xeon)"}, {"method": "revPBE", "program": "our DFT code", "structure_from": "revPBE", "calculation": "small strains", "values": {"bulk modulus": 37.7}, "minus_measured": {"bulk modulus": -7.3}, "vCPU_hours": 0.0067, "longest_run": "Our DFT code, revPBE relaxation in a fixed cell for the elastic constants (2 atoms, 7×7×7 k-mesh, 1 step): 3 s on 4 vCPUs (Intel Xeon)"}, {"method": "RPBE", "program": "our DFT code", "structure_from": "RPBE", "calculation": "small strains", "values": {"bulk modulus": 36.9}, "minus_measured": {"bulk modulus": -8.1}, "vCPU_hours": 0.0044, "longest_run": "Our DFT code, RPBE relaxation in a fixed cell for the elastic constants (2 atoms, 7×7×7 k-mesh, 1 step): 2 s on 4 vCPUs (Intel Xeon)"}], "GGAs with dispersion forces": [{"method": "BEEF-vdW", "program": "VASP 6.6.1", "structure_from": "BEEF-vdW", "calculation": "small strains", "values": {"bulk modulus": 39.0}, "minus_measured": {"bulk modulus": -6.0}}, {"method": "optB86b-vdW", "program": "VASP 6.6.1", "structure_from": "optB86b-vdW", "calculation": "small strains", "values": {"bulk modulus": 44.8}, "minus_measured": {"bulk modulus": -0.2}}, {"method": "optB88-vdW", "program": "VASP 6.6.1", "structure_from": "optB88-vdW", "calculation": "small strains", "values": {"bulk modulus": 44.7}, "minus_measured": {"bulk modulus": -0.3}}, {"method": "PBE+D3", "program": "our DFT code", "structure_from": "PBE+D3", "calculation": "small strains", "values": {"bulk modulus": 44.9}, "minus_measured": {"bulk modulus": -0.1}, "vCPU_hours": 0.0044, "longest_run": "Our DFT code, PBE+D3 relaxation in a fixed cell for the elastic constants (2 atoms, 7×7×7 k-mesh, 1 step): 2 s on 4 vCPUs (Intel Xeon)"}, {"method": "rev-vdW-DF2", "program": "VASP 6.6.1", "structure_from": "rev-vdW-DF2", "calculation": "small strains", "values": {"bulk modulus": 44.3}, "minus_measured": {"bulk modulus": -0.7}}, {"method": "revPBE+D3", "program": "our DFT code", "structure_from": "revPBE+D3", "calculation": "small strains", "values": {"bulk modulus": 44.4}, "minus_measured": {"bulk modulus": -0.6}, "vCPU_hours": 0.0044, "longest_run": "Our DFT code, revPBE+D3 relaxation in a fixed cell for the elastic constants (2 atoms, 7×7×7 k-mesh, 1 step): 2 s on 4 vCPUs (Intel Xeon)"}, {"method": "rVV10", "program": "VASP 6.6.1", "structure_from": "rVV10", "calculation": "small strains", "values": {"bulk modulus": 43.5}, "minus_measured": {"bulk modulus": -1.5}}, {"method": "vdW-DF-cx", "program": "VASP 6.6.1", "structure_from": "vdW-DF-cx", "calculation": "small strains", "values": {"bulk modulus": 44.9}, "minus_measured": {"bulk modulus": -0.1}}, {"method": "vdW-DF2", "program": "VASP 6.6.1", "structure_from": "vdW-DF2", "calculation": "small strains", "values": {"bulk modulus": 39.6}, "minus_measured": {"bulk modulus": -5.4}}, {"method": "vdW-DF3-opt2", "program": "VASP 6.6.1", "structure_from": "vdW-DF3-opt2", "calculation": "small strains", "values": {"bulk modulus": 45.2}, "minus_measured": {"bulk modulus": 0.2}}], "meta-GGAs": [{"method": "LAK", "program": "VASP 6.6.1", "structure_from": "LAK", "calculation": "small strains", "values": {"bulk modulus": 46.7}, "minus_measured": {"bulk modulus": 1.7}}, {"method": "MS2", "program": "VASP 6.6.1", "structure_from": "MS2", "calculation": "small strains", "values": {"bulk modulus": 45.8}, "minus_measured": {"bulk modulus": 0.8}}, {"method": "OFR2", "program": "VASP 6.6.1", "structure_from": "OFR2", "calculation": "small strains", "values": {"bulk modulus": 47.7}, "minus_measured": {"bulk modulus": 2.7}}, {"method": "revTPSS", "program": "VASP 6.6.1", "structure_from": "revTPSS", "calculation": "small strains", "values": {"bulk modulus": 42.8}, "minus_measured": {"bulk modulus": -2.2}}, {"method": "r²SCAN", "program": "our DFT code", "structure_from": "r²SCAN", "calculation": "small strains", "values": {"bulk modulus": 44.7}, "minus_measured": {"bulk modulus": -0.3}, "vCPU_hours": 0.0089, "longest_run": "Our DFT code, r²SCAN relaxation in a fixed cell for the elastic constants (2 atoms, 7×7×7 k-mesh, 1 step): 4 s on 4 vCPUs (Intel Xeon)"}, {"method": "r²SCAN", "program": "VASP 6.6.1", "structure_from": "r²SCAN", "calculation": "small strains", "values": {"bulk modulus": 44.7}, "minus_measured": {"bulk modulus": -0.3}}, {"method": "r²SCAN+D3", "program": "our DFT code", "structure_from": "r²SCAN+D3", "calculation": "small strains", "values": {"bulk modulus": 46.7}, "minus_measured": {"bulk modulus": 1.7}, "vCPU_hours": 0.0089, "longest_run": "Our DFT code, r²SCAN+D3 relaxation in a fixed cell for the elastic constants (2 atoms, 7×7×7 k-mesh, 1 step): 4 s on 4 vCPUs (Intel Xeon)"}, {"method": "r²SCAN+D4", "program": "our DFT code", "structure_from": "r²SCAN+D4", "calculation": "small strains", "values": {"bulk modulus": 45.8}, "minus_measured": {"bulk modulus": 0.8}, "vCPU_hours": 0.019, "longest_run": "Our DFT code, r²SCAN+D4 relaxation in a fixed cell for the elastic constants (2 atoms, 7×7×7 k-mesh, 1 step): 6 s on 4 vCPUs (Intel Xeon)"}, {"method": "r²SCAN+rVV10", "program": "our DFT code", "structure_from": "r²SCAN+rVV10", "calculation": "small strains", "values": {"bulk modulus": 46.7}, "minus_measured": {"bulk modulus": 1.7}, "vCPU_hours": 0.024, "longest_run": "Our DFT code, r²SCAN+rVV10 relaxation in a fixed cell for the elastic constants (2 atoms, 7×7×7 k-mesh, 1 step): 17 s on 4 vCPUs (Intel Xeon)"}, {"method": "r²SCAN+rVV10, Reuss's bound at 300 K", "program": "Our DFT code; the learned potential PET-OMAD; the learned potential PET-MAD; the learned potential PET-OMat", "structure_from": "r²SCAN+rVV10", "calculation": "quasi-harmonic phonons", "notes": ["Learned potentials only chose its wavevectors and screened its stability."], "values": {"bulk modulus": 44.6}, "details": {"bulk modulus": "and 46.8 at 0 K without vibrations"}, "minus_measured": {"bulk modulus": -0.4}, "vCPU_hours": 3.2, "longest_run": "Our DFT code, r²SCAN+rVV10 single point (8 atoms, 60 k-points): 5.8 min on 4 vCPUs (Intel Xeon)"}, {"method": "SCAN", "program": "VASP 6.6.1", "structure_from": "SCAN", "calculation": "small strains", "values": {"bulk modulus": 47.5}, "minus_measured": {"bulk modulus": 2.5}}], "hybrid functionals": [{"method": "B3LYP", "program": "our DFT code", "structure_from": "B3LYP", "calculation": "small strains in a hybrid", "notes": ["Our DFT code strained the relaxed crystal in B3LYP. Its stresses are corrected for a coarse k-mesh by runs of r²SCAN."], "values": {"bulk modulus": 40.8}, "minus_measured": {"bulk modulus": -4.2}, "vCPU_hours": 0.071, "longest_run": "Our DFT code, B3LYP relaxation in a fixed cell for the elastic constants (2 atoms, 5×5×5 k-mesh, 1 step): 7 s on 16 vCPUs (AMD EPYC)"}, {"method": "HSE06", "program": "our DFT code", "structure_from": "HSE06", "calculation": "small strains in HSE06", "notes": ["Our DFT code strained the relaxed crystal in HSE06. Its stresses are corrected for a coarse k-mesh by runs of r²SCAN."], "values": {"bulk modulus": 43.4}, "minus_measured": {"bulk modulus": -1.6}, "vCPU_hours": 0.078, "longest_run": "Our DFT code, r²SCAN single point for the elastic constants (2 atoms, 7×7×7 k-mesh): 6 s on 4 vCPUs (Intel Xeon)"}, {"method": "HSE06+D3", "program": "our DFT code", "structure_from": "HSE06+D3", "calculation": "small strains in HSE06", "notes": ["Our DFT code strained the relaxed crystal in HSE06+D3. Its stresses are corrected for a coarse k-mesh by runs of r²SCAN+rVV10."], "values": {"bulk modulus": 49.2}, "minus_measured": {"bulk modulus": 4.2}, "vCPU_hours": 0.24, "longest_run": "Our DFT code, HSE06+D3 relaxation in a fixed cell for the elastic constants (2 atoms, 5×5×5 k-mesh, 1 step): 30 s on 16 vCPUs (Intel Xeon)"}, {"method": "HSEsol", "program": "our DFT code", "structure_from": "HSEsol", "calculation": "small strains in a hybrid", "notes": ["Our DFT code strained the relaxed crystal in HSEsol. Its stresses are corrected for a coarse k-mesh by runs of r²SCAN."], "values": {"bulk modulus": 46.9}, "minus_measured": {"bulk modulus": 1.9}, "vCPU_hours": 0.066, "longest_run": "Our DFT code, HSEsol relaxation in a fixed cell for the elastic constants (2 atoms, 5×5×5 k-mesh, 1 step): 6 s on 16 vCPUs (AMD EPYC)"}, {"method": "PBE0", "program": "our DFT code", "structure_from": "PBE0", "calculation": "small strains in a hybrid", "notes": ["Our DFT code strained the relaxed crystal in PBE0. Its stresses are corrected for a coarse k-mesh by runs of r²SCAN."], "values": {"bulk modulus": 44.2}, "minus_measured": {"bulk modulus": -0.8}, "vCPU_hours": 0.078, "longest_run": "Our DFT code, PBE0 relaxation in a fixed cell for the elastic constants (2 atoms, 5×5×5 k-mesh, 1 step): 7 s on 16 vCPUs (AMD EPYC)"}, {"method": "r²SCAN0", "program": "our DFT code", "structure_from": "r²SCAN0", "calculation": "small strains in a hybrid", "notes": ["Our DFT code strained the relaxed crystal in r²SCAN0. Its stresses are corrected for a coarse k-mesh by runs of r²SCAN."], "values": {"bulk modulus": 46.4}, "minus_measured": {"bulk modulus": 1.4}, "vCPU_hours": 0.12, "longest_run": "Our DFT code, r²SCAN0 relaxation in a fixed cell for the elastic constants (2 atoms, 5×5×5 k-mesh, 1 step): 15 s on 16 vCPUs (AMD EPYC)"}, {"method": "r²SCANh", "program": "our DFT code", "structure_from": "r²SCANh", "calculation": "small strains in a hybrid", "notes": ["Our DFT code strained the relaxed crystal in r²SCANh. Its stresses are corrected for a coarse k-mesh by runs of r²SCAN."], "values": {"bulk modulus": 45.5}, "minus_measured": {"bulk modulus": 0.5}, "vCPU_hours": 0.11, "longest_run": "Our DFT code, r²SCANh relaxation in a fixed cell for the elastic constants (2 atoms, 5×5×5 k-mesh, 1 step): 13 s on 16 vCPUs (AMD EPYC)"}], "the RPA": [{"method": "RPA", "program": "VASP 6.6.1; our DFT code", "structure_from": "r²SCAN+rVV10", "calculation": "the RPA on the bulk modulus", "uncertainty_of_the_calculation": {"bulk modulus": 2.1}, "values": {"bulk modulus": 47.8}, "minus_measured": {"bulk modulus": 2.8}}], "quantum Monte Carlo and coupled clusters": [{"method": "AFQMC, under hydrostatic pressure", "program": "Our DFT code; VASP 6.6.1", "structure_from": "r²SCAN+rVV10", "calculation": "AFQMC on the volume", "qualified_as": {"bulk modulus": "in a supercell of 8 atoms, carried to the infinite crystal by the RPA"}, "uncertainty_of_the_calculation": {"bulk modulus": 4.0}, "notes": ["Our DFT code calculated the energy by auxiliary-field quantum Monte Carlo (AFQMC) at 27.51, 30.41 and 33.61 Å³ per atom, in a supercell of 8 atoms at one k-point, with a basis made from PBEsol's orbitals. VASP carried it to the infinite crystal by the random-phase approximation (RPA) on Hartree–Fock orbitals."], "values": {"bulk modulus": 46.5}, "minus_measured": {"bulk modulus": 1.5}}]}}